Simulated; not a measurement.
{"formula": "CaB6", "space_group": "Pm-3m", "property": "cell", "units": {"volume": "Å³ per atom", "a": "Å"}, "notes": ["The measured volume is a single paper's, mostly at room temperature, and other papers' can differ from it by 1 or 2%.", "A calculated cell leaves out zero-point and thermal expansion, unless its method names them.", "The starting structure is a measured one from the Crystallography Open Database, with 7 atoms in the primitive cell.", "A method without structure_from relaxed the crystal itself. Its time sums all of its runs on this crystal, with any search of magnetic orders. A method with structure_from starts from that ground state, whose runs its time leaves out, and so does one with relaxed_again_from, which then relaxes the crystal by its own method. Runs on elements and free atoms, which many crystals share, are mostly left out too. Machines differ, so like runs' times can differ severalfold. K-points are counted before symmetry."], "measured": [{"quantity": "volume", "value": 10.21, "conditions": "at an unlisted temperature", "source": "Zeitschrift für Physikalische Chemie, Abteilung B: Chemie der Elementarprozesse, Aufbau der Materie 19, 314, 1932; COD 1010302", "remark": "Cells that old were often given in kX units, and so may be 0.2% too short."}, {"quantity": "a", "value": 4.15, "conditions": "at an unlisted temperature", "source": "Zeitschrift für Physikalische Chemie, Abteilung B: Chemie der Elementarprozesse, Aufbau der Materie 19, 314, 1932; COD 1010302"}], "calculated": {"the local density approximation": [{"method": "LDA", "program": "our DFT code", "values": {"volume": 9.76, "a": 4.088}, "minus_measured": {"volume": -0.45, "a": -0.062}, "volume_above_measured_percent": -4.4, "vCPU_hours": 0.037, "longest_run": "Our DFT code, LDA single point with band energies (7 atoms, 500 k-points, bands at 389 k-points): 8 s on 4 vCPUs (Intel Xeon)"}], "GGAs": [{"method": "AM05", "program": "VASP 6.6.1", "values": {"volume": 10.05, "a": 4.128}, "minus_measured": {"volume": -0.16, "a": -0.022}, "volume_above_measured_percent": -1.6}, {"method": "BLYP", "program": "our DFT code", "values": {"volume": 10.32, "a": 4.165}, "minus_measured": {"volume": 0.11, "a": 0.015}, "volume_above_measured_percent": 1.1, "vCPU_hours": 0.047, "longest_run": "Our DFT code, BLYP relaxation (7 atoms, 500 k-points, 4 steps): 7 s on 4 vCPUs (Intel Xeon)"}, {"method": "PBE", "program": "our DFT code", "values": {"volume": 10.19, "a": 4.147}, "minus_measured": {"volume": -0.02, "a": -0.003}, "volume_above_measured_percent": -0.2, "vCPU_hours": 0.044, "longest_run": "Our DFT code, PBE single point with band energies (7 atoms, 686 k-points, bands at 347 k-points): 6 s on 4 vCPUs (Intel Xeon)"}, {"method": "PBEsol", "program": "our DFT code", "values": {"volume": 10.04, "a": 4.126}, "minus_measured": {"volume": -0.17, "a": -0.024}, "volume_above_measured_percent": -1.7, "vCPU_hours": 0.041, "longest_run": "Our DFT code, PBEsol single point with band energies (7 atoms, 500 k-points, bands at 347 k-points): 6 s on 4 vCPUs (Intel Xeon)"}, {"method": "revPBE", "program": "our DFT code", "values": {"volume": 10.37, "a": 4.172}, "minus_measured": {"volume": 0.16, "a": 0.022}, "volume_above_measured_percent": 1.6, "vCPU_hours": 0.043, "longest_run": "Our DFT code, revPBE single point with band energies (7 atoms, 500 k-points, bands at 340 k-points): 7 s on 4 vCPUs (Intel Xeon)"}, {"method": "RPBE", "program": "our DFT code", "values": {"volume": 10.42, "a": 4.179}, "minus_measured": {"volume": 0.21, "a": 0.029}, "volume_above_measured_percent": 2.1, "vCPU_hours": 0.057, "longest_run": "Our DFT code, RPBE single point with band energies (7 atoms, 500 k-points, bands at 340 k-points): 9 s on 4 vCPUs (Intel Xeon)"}], "GGAs with dispersion forces": [{"method": "BEEF-vdW", "program": "VASP 6.6.1", "values": {"volume": 10.22, "a": 4.152}, "minus_measured": {"volume": 0.01, "a": 0.002}, "volume_above_measured_percent": 0.1}, {"method": "optB86b-vdW", "program": "VASP 6.6.1", "values": {"volume": 10.11, "a": 4.137}, "minus_measured": {"volume": -0.1, "a": -0.013}, "volume_above_measured_percent": -1.0}, {"method": "optB88-vdW", "program": "VASP 6.6.1", "values": {"volume": 10.1, "a": 4.136}, "minus_measured": {"volume": -0.11, "a": -0.014}, "volume_above_measured_percent": -1.0}, {"method": "PBE+D3", "program": "our DFT code", "values": {"volume": 9.96, "a": 4.115}, "minus_measured": {"volume": -0.25, "a": -0.035}, "volume_above_measured_percent": -2.5, "vCPU_hours": 0.046, "longest_run": "Our DFT code, PBE+D3 single point with band energies (7 atoms, 500 k-points, bands at 388 k-points): 7 s on 4 vCPUs (Intel Xeon)"}, {"method": "rev-vdW-DF2", "program": "VASP 6.6.1", "values": {"volume": 10.07, "a": 4.131}, "minus_measured": {"volume": -0.14, "a": -0.019}, "volume_above_measured_percent": -1.3}, {"method": "revPBE+D3", "program": "our DFT code", "values": {"volume": 9.91, "a": 4.109}, "minus_measured": {"volume": -0.3, "a": -0.041}, "volume_above_measured_percent": -2.9, "vCPU_hours": 0.04, "longest_run": "Our DFT code, revPBE+D3 relaxation (7 atoms, 256 k-points, 6 steps): 7 s on 4 vCPUs (AMD EPYC)"}, {"method": "rVV10", "program": "VASP 6.6.1", "values": {"volume": 10.15, "a": 4.142}, "minus_measured": {"volume": -0.06, "a": -0.008}, "volume_above_measured_percent": -0.6}, {"method": "vdW-DF-cx", "program": "VASP 6.6.1", "values": {"volume": 10.14, "a": 4.141}, "minus_measured": {"volume": -0.07, "a": -0.009}, "volume_above_measured_percent": -0.7}, {"method": "vdW-DF2", "program": "VASP 6.6.1", "values": {"volume": 10.27, "a": 4.158}, "minus_measured": {"volume": 0.06, "a": 0.008}, "volume_above_measured_percent": 0.6}, {"method": "vdW-DF3-opt2", "program": "VASP 6.6.1", "values": {"volume": 10.03, "a": 4.126}, "minus_measured": {"volume": -0.18, "a": -0.024}, "volume_above_measured_percent": -1.7}], "meta-GGAs": [{"method": "LAK", "program": "VASP 6.6.1", "values": {"volume": 10.19, "a": 4.148}, "minus_measured": {"volume": -0.02, "a": -0.002}, "volume_above_measured_percent": -0.2}, {"method": "MS2", "program": "VASP 6.6.1", "values": {"volume": 10.06, "a": 4.129}, "minus_measured": {"volume": -0.15, "a": -0.021}, "volume_above_measured_percent": -1.5}, {"method": "revTPSS", "program": "VASP 6.6.1", "values": {"volume": 10.07, "a": 4.131}, "minus_measured": {"volume": -0.14, "a": -0.019}, "volume_above_measured_percent": -1.4}, {"method": "r²SCAN", "program": "our DFT code", "values": {"volume": 10.11, "a": 4.137}, "minus_measured": {"volume": -0.1, "a": -0.013}, "volume_above_measured_percent": -0.9, "vCPU_hours": 0.054, "longest_run": "Our DFT code, r²SCAN single point with band energies (7 atoms, 686 k-points, bands at 346 k-points): 12 s on 4 vCPUs (Intel Xeon)"}, {"method": "r²SCAN", "program": "VASP 6.6.1", "values": {"volume": 10.1, "a": 4.135}, "minus_measured": {"volume": -0.11, "a": -0.015}, "volume_above_measured_percent": -1.1}, {"method": "r²SCAN+D3", "program": "our DFT code", "values": {"volume": 10.01, "a": 4.122}, "minus_measured": {"volume": -0.2, "a": -0.028}, "volume_above_measured_percent": -2.0, "vCPU_hours": 0.057, "longest_run": "Our DFT code, r²SCAN+D3 relaxation (7 atoms, 9×9×9 k-mesh, 5 steps): 11 s on 4 vCPUs (AMD EPYC)"}, {"method": "r²SCAN+D4", "program": "our DFT code", "values": {"volume": 10.03, "a": 4.125}, "minus_measured": {"volume": -0.18, "a": -0.025}, "volume_above_measured_percent": -1.8, "vCPU_hours": 0.043, "longest_run": "Our DFT code, r²SCAN+D4 single point with band energies (7 atoms, 686 k-points, bands at 346 k-points): 9 s on 4 vCPUs (Intel Xeon)"}, {"method": "r²SCAN+rVV10", "program": "our DFT code", "values": {"volume": 10.07, "a": 4.131}, "minus_measured": {"volume": -0.14, "a": -0.019}, "volume_above_measured_percent": -1.3, "vCPU_hours": 0.069, "longest_run": "Our DFT code, r²SCAN+rVV10 relaxation (7 atoms, 256 k-points, 5 steps): 12 s on 4 vCPUs (AMD EPYC)"}, {"method": "SCAN", "program": "VASP 6.6.1", "values": {"volume": 10.04, "a": 4.127}, "minus_measured": {"volume": -0.17, "a": -0.023}, "volume_above_measured_percent": -1.7}], "hybrid functionals": [{"method": "B3LYP", "program": "our DFT code", "values": {"volume": 10.17, "a": 4.145}, "minus_measured": {"volume": -0.04, "a": -0.005}, "volume_above_measured_percent": -0.3, "vCPU_hours": 0.25, "longest_run": "Our DFT code, B3LYP relaxation (7 atoms, 256 k-points, 7 steps): 18 s on 16 vCPUs (AMD EPYC)"}, {"method": "HSE06", "program": "our DFT code", "values": {"volume": 10.1, "a": 4.135}, "minus_measured": {"volume": -0.11, "a": -0.015}, "volume_above_measured_percent": -1.1, "vCPU_hours": 0.19, "longest_run": "Our DFT code, HSE06 relaxation (7 atoms, 256 k-points, 5 steps): 12 s on 16 vCPUs (AMD EPYC)"}, {"method": "HSE06+D3", "program": "our DFT code", "values": {"volume": 9.85, "a": 4.101}, "minus_measured": {"volume": -0.36, "a": -0.049}, "volume_above_measured_percent": -3.5, "vCPU_hours": 0.25, "longest_run": "Our DFT code, HSE06+D3 relaxation (7 atoms, 256 k-points, 5 steps): 13 s on 16 vCPUs (AMD EPYC)"}, {"method": "HSEsol", "program": "our DFT code", "values": {"volume": 9.99, "a": 4.12}, "minus_measured": {"volume": -0.22, "a": -0.03}, "volume_above_measured_percent": -2.1, "vCPU_hours": 0.4, "longest_run": "Our DFT code, HSEsol relaxation (7 atoms, 256 k-points, 4 steps): 28 s on 16 vCPUs (Intel Xeon)"}, {"method": "PBE0", "program": "our DFT code", "values": {"volume": 10.1, "a": 4.134}, "minus_measured": {"volume": -0.11, "a": -0.016}, "volume_above_measured_percent": -1.1, "vCPU_hours": 0.21, "longest_run": "Our DFT code, PBE0 single point with band energies (7 atoms, 256 k-points, bands at 2 k-points): 17 s on 16 vCPUs (AMD EPYC)"}, {"method": "r²SCAN0", "program": "our DFT code", "values": {"volume": 10.05, "a": 4.129}, "minus_measured": {"volume": -0.16, "a": -0.021}, "volume_above_measured_percent": -1.5, "vCPU_hours": 0.21, "longest_run": "Our DFT code, r²SCAN0 relaxation (7 atoms, 256 k-points, 5 steps): 20 s on 16 vCPUs (Intel Xeon)"}, {"method": "r²SCANh", "program": "our DFT code", "values": {"volume": 10.09, "a": 4.134}, "minus_measured": {"volume": -0.12, "a": -0.016}, "volume_above_measured_percent": -1.2, "vCPU_hours": 0.24, "longest_run": "Our DFT code, r²SCANh relaxation (7 atoms, 256 k-points, 5 steps): 13 s on 16 vCPUs (AMD EPYC)"}]}, "without_a_value": [{"methods": ["OFR2 in VASP"], "why": "Our set-up doesn't run it."}]}